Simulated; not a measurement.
{"formula": "ZnCr2S4", "space_group": "Fd-3m", "property": "cell", "units": {"volume": "Å³ per atom", "a": "Å"}, "notes": ["The measured volume is a single paper's, mostly at room temperature, and other papers' can differ from it by 1 or 2%.", "A calculated cell leaves out zero-point and thermal expansion, unless its method names them.", "The starting structure is a measured one from the Crystallography Open Database, with 14 atoms in the primitive cell.", "The ground states with a U are in PBE+U (U = 2.8 eV on Cr).", "Each ground state has the lowest of a few collinear magnetic orders, which needn't be the real crystal's.", "A method without structure_from relaxed the crystal itself. Its time sums all of its runs on this crystal, with any search of magnetic orders. A method with structure_from starts from that ground state, whose runs its time leaves out, and so does one with relaxed_again_from, which then relaxes the crystal by its own method. Runs on elements and free atoms, which many crystals share, are mostly left out too. Machines differ, so like runs' times can differ severalfold. K-points are counted before symmetry."], "caution": "Some of these results are doubtful; see the notes after them.", "measured": [{"quantity": "volume", "value": 17.72, "conditions": "at an unlisted temperature", "source": "Wittlinger et al., Physics and Chemistry of Minerals, 1997; COD 9006521"}, {"quantity": "a", "value": 9.974, "conditions": "at an unlisted temperature", "source": "Wittlinger et al., Physics and Chemistry of Minerals, 1997; COD 9006521"}], "calculated": {"the local density approximation": [{"method": "LDA", "program": "our DFT code", "values": {"volume": 16.45, "a": 9.73}, "minus_measured": {"volume": -1.27, "a": -0.244}, "volume_above_measured_percent": -7.2, "magnetic_order": "antiferromagnetic", "vCPU_hours": 0.92, "longest_run": "Our DFT code, LDA relaxation (28 atoms, 96 k-points, spin-polarised, 6 steps): 58 s on 16 vCPUs (Intel Xeon)"}], "GGAs": [{"method": "AM05", "program": "VASP 6.6.1", "values": {"volume": 17.12, "a": 9.861}, "minus_measured": {"volume": -0.6, "a": -0.113}, "volume_above_measured_percent": -3.4, "magnetic_order": "antiferromagnetic"}, {"method": "BLYP", "program": "our DFT code", "values": {"volume": 18.97, "a": 10.204}, "minus_measured": {"volume": 1.25, "a": 0.23}, "volume_above_measured_percent": 7.1, "magnetic_order": "antiferromagnetic", "vCPU_hours": 0.62, "longest_run": "Our DFT code, BLYP single point with band energies (28 atoms, 108 k-points, bands at 13 k-points, spin-polarised): 46 s on 16 vCPUs (Intel Xeon)"}, {"method": "PBE", "program": "our DFT code", "values": {"volume": 17.92, "a": 10.011}, "minus_measured": {"volume": 0.2, "a": 0.037}, "volume_above_measured_percent": 1.1, "magnetic_order": "antiferromagnetic", "vCPU_hours": 0.81, "longest_run": "Our DFT code, PBE single point with band energies (28 atoms, 108 k-points, bands at 21 k-points, spin-polarised): 50 s on 16 vCPUs (Intel Xeon)"}, {"method": "PBEsol", "program": "our DFT code", "values": {"volume": 17.06, "a": 9.849}, "minus_measured": {"volume": -0.66, "a": -0.125}, "volume_above_measured_percent": -3.7, "magnetic_order": "antiferromagnetic", "vCPU_hours": 0.68, "longest_run": "Our DFT code, PBEsol single point with band energies (28 atoms, 96 k-points, bands at 40 k-points, spin-polarised): 45 s on 16 vCPUs (Intel Xeon)"}, {"method": "revPBE", "program": "our DFT code", "values": {"volume": 18.38, "a": 10.097}, "minus_measured": {"volume": 0.66, "a": 0.123}, "volume_above_measured_percent": 3.8, "magnetic_order": "antiferromagnetic", "vCPU_hours": 0.53, "longest_run": "Our DFT code, revPBE single point with band energies (28 atoms, 108 k-points, bands at 30 k-points, spin-polarised): 35 s on 16 vCPUs (AMD EPYC)"}, {"method": "RPBE", "program": "our DFT code", "values": {"volume": 18.56, "a": 10.13}, "minus_measured": {"volume": 0.84, "a": 0.156}, "volume_above_measured_percent": 4.8, "magnetic_order": "antiferromagnetic", "vCPU_hours": 1.0, "longest_run": "Our DFT code, RPBE single point with band energies (28 atoms, 108 k-points, bands at 30 k-points, spin-polarised): 89 s on 16 vCPUs (Intel Xeon)"}, {"method": "PBEsol, at 300 K with vibrations, on the crystal relaxed again in that", "program": "Our DFT code; the learned potential PET-OMat", "relaxed_again_from": "r²SCAN", "calculation": "quasi-harmonic phonons", "magnetic_order_of_its_ground_state": "ferromagnetic", "notes": ["Learned potentials only chose its wavevectors and screened its stability."], "values": {"volume": 17.38}, "details": {"volume": "and 17.22 without them"}, "minus_measured": {"volume": -0.34}, "vCPU_hours": 2.3, "longest_run": "Our DFT code, PBEsol single point (28 atoms, 60 k-points, spin-polarised): 96 s on 16 vCPUs (Intel Xeon)"}], "GGAs with dispersion forces": [{"method": "BEEF-vdW", "program": "VASP 6.6.1", "values": {"volume": 18.39, "a": 10.098}, "minus_measured": {"volume": 0.67, "a": 0.124}, "volume_above_measured_percent": 3.8, "magnetic_order": "ferromagnetic, undecided"}, {"method": "optB86b-vdW", "program": "VASP 6.6.1", "values": {"volume": 17.57, "a": 9.946}, "minus_measured": {"volume": -0.15, "a": -0.028}, "volume_above_measured_percent": -0.8, "magnetic_order": "antiferromagnetic"}, {"method": "optB88-vdW", "program": "VASP 6.6.1", "values": {"volume": 17.9, "a": 10.008}, "minus_measured": {"volume": 0.18, "a": 0.034}, "volume_above_measured_percent": 1.0, "magnetic_order": "antiferromagnetic"}, {"method": "PBE+D3", "program": "our DFT code", "caution": "Some of these results are doubtful; see the notes after them.", "values": {"volume": 17.67, "a": 9.965}, "minus_measured": {"volume": -0.05, "a": -0.009}, "volume_above_measured_percent": -0.3, "magnetic_order": "antiferromagnetic", "vCPU_hours": 0.56, "longest_run": "Our DFT code, PBE+D3 single point with band energies (28 atoms, 216 k-points, bands at 40 k-points, spin-polarised): 32 s on 16 vCPUs (AMD EPYC)"}, {"method": "rev-vdW-DF2", "program": "VASP 6.6.1", "values": {"volume": 17.6, "a": 9.952}, "minus_measured": {"volume": -0.12, "a": -0.022}, "volume_above_measured_percent": -0.7, "magnetic_order": "antiferromagnetic"}, {"method": "rVV10", "program": "VASP 6.6.1", "values": {"volume": 18.19, "a": 10.061}, "minus_measured": {"volume": 0.47, "a": 0.087}, "volume_above_measured_percent": 2.7, "magnetic_order": "antiferromagnetic"}, {"method": "vdW-DF-cx", "program": "VASP 6.6.1", "values": {"volume": 17.32, "a": 9.899}, "minus_measured": {"volume": -0.4, "a": -0.075}, "volume_above_measured_percent": -2.2, "magnetic_order": "antiferromagnetic"}, {"method": "vdW-DF2", "program": "VASP 6.6.1", "values": {"volume": 19.37, "a": 10.275}, "minus_measured": {"volume": 1.65, "a": 0.301}, "volume_above_measured_percent": 9.3, "magnetic_order": "antiferromagnetic"}, {"method": "vdW-DF3-opt2", "program": "VASP 6.6.1", "values": {"volume": 17.5, "a": 9.932}, "minus_measured": {"volume": -0.22, "a": -0.042}, "volume_above_measured_percent": -1.2, "magnetic_order": "antiferromagnetic"}], "meta-GGAs": [{"method": "LAK", "program": "VASP 6.6.1", "values": {"volume": 18.59, "a": 10.134}, "minus_measured": {"volume": 0.87, "a": 0.16}, "volume_above_measured_percent": 4.9, "magnetic_order": "ferromagnetic"}, {"method": "MS2", "program": "VASP 6.6.1", "values": {"volume": 17.76, "a": 9.982}, "minus_measured": {"volume": 0.04, "a": 0.008}, "volume_above_measured_percent": 0.2, "magnetic_order": "antiferromagnetic"}, {"method": "OFR2", "program": "VASP 6.6.1", "values": {"volume": 17.39, "a": 9.912}, "minus_measured": {"volume": -0.33, "a": -0.062}, "volume_above_measured_percent": -1.9, "magnetic_order": "antiferromagnetic"}, {"method": "revTPSS", "program": "VASP 6.6.1", "values": {"volume": 17.7, "a": 9.971}, "minus_measured": {"volume": -0.02, "a": -0.003}, "volume_above_measured_percent": -0.1, "magnetic_order": "antiferromagnetic"}, {"method": "r²SCAN", "program": "our DFT code", "values": {"volume": 17.87, "a": 10.002}, "minus_measured": {"volume": 0.15, "a": 0.028}, "volume_above_measured_percent": 0.9, "magnetic_order": "ferromagnetic", "vCPU_hours": 0.92, "longest_run": "Our DFT code, r²SCAN relaxation (28 atoms, 36 k-points, spin-polarised, 5 steps): 91 s on 16 vCPUs (AMD EPYC)"}, {"method": "r²SCAN", "program": "VASP 6.6.1", "values": {"volume": 17.89, "a": 10.006}, "minus_measured": {"volume": 0.17, "a": 0.032}, "volume_above_measured_percent": 1.0, "magnetic_order": "ferromagnetic, undecided"}, {"method": "r²SCAN+D3", "program": "our DFT code", "caution": "Some of these results are doubtful; see the notes after them.", "values": {"volume": 17.68, "a": 9.967}, "minus_measured": {"volume": -0.04, "a": -0.007}, "volume_above_measured_percent": -0.2, "magnetic_order": "ferromagnetic, undecided", "vCPU_hours": 0.35, "longest_run": "Our DFT code, r²SCAN+D3 single point with band energies (14 atoms, 6×6×6 k-mesh, bands at 30 k-points, spin-polarised): 23 s on 16 vCPUs (Intel Xeon)"}, {"method": "r²SCAN+D4", "program": "our DFT code", "values": {"volume": 17.65, "a": 9.961}, "minus_measured": {"volume": -0.07, "a": -0.013}, "volume_above_measured_percent": -0.4, "magnetic_order": "ferromagnetic, undecided", "vCPU_hours": 0.27, "longest_run": "Our DFT code, r²SCAN+D4 single point (28 atoms, 32 k-points, spin-polarised, light settings): 17 s on 4 vCPUs (AMD EPYC)"}, {"method": "r²SCAN+rVV10", "program": "our DFT code", "values": {"volume": 17.68, "a": 9.967}, "minus_measured": {"volume": -0.04, "a": -0.007}, "volume_above_measured_percent": -0.2, "magnetic_order": "ferromagnetic, undecided", "vCPU_hours": 0.43, "longest_run": "Our DFT code, r²SCAN+rVV10 single point (28 atoms, 108 k-points, spin-polarised): 25 s on 16 vCPUs (Intel Xeon)"}, {"method": "r²SCAN-L", "program": "VASP 6.6.1", "values": {"volume": 17.84, "a": 9.997}, "minus_measured": {"volume": 0.12, "a": 0.023}, "volume_above_measured_percent": 0.7, "magnetic_order": "antiferromagnetic"}, {"method": "SCAN", "program": "VASP 6.6.1", "values": {"volume": 17.75, "a": 9.98}, "minus_measured": {"volume": 0.03, "a": 0.006}, "volume_above_measured_percent": 0.2, "magnetic_order": "ferromagnetic, undecided"}, {"method": "r²SCAN, at 300 K with vibrations", "program": "Our DFT code; the learned potential PET-OMat", "structure_from": "r²SCAN", "calculation": "quasi-harmonic phonons", "magnetic_order_of_its_ground_state": "ferromagnetic", "notes": ["Learned potentials only chose its wavevectors and screened its stability."], "values": {"volume": 18.04}, "details": {"volume": "and 17.87 without them"}, "minus_measured": {"volume": 0.32}, "vCPU_hours": 5.7, "longest_run": "Our DFT code, r²SCAN single point (28 atoms, 96 k-points, spin-polarised): 4.0 min on 16 vCPUs (Intel Xeon)"}], "functionals with a Hubbard U": [{"method": "PBE+U", "program": "our DFT code", "values": {"volume": 18.44, "a": 10.108}, "minus_measured": {"volume": 0.72, "a": 0.134}, "volume_above_measured_percent": 4.1, "magnetic_order": "ferromagnetic", "vCPU_hours": 0.24, "longest_run": "Our DFT code, PBE+U single point (28 atoms, 16 k-points, spin-polarised, light settings): 17 s on 4 vCPUs (AMD EPYC)"}], "hybrid functionals": [{"method": "B3LYP", "program": "our DFT code", "values": {"volume": 18.71, "a": 10.156}, "minus_measured": {"volume": 0.99, "a": 0.182}, "volume_above_measured_percent": 5.6, "magnetic_order": "ferromagnetic", "vCPU_hours": 6.9, "longest_run": "Our DFT code, B3LYP single point (28 atoms, 32 k-points, spin-polarised): 5.5 min on 32 vCPUs (AMD EPYC)"}, {"method": "HSE06", "program": "our DFT code", "values": {"volume": 17.95, "a": 10.018}, "minus_measured": {"volume": 0.23, "a": 0.044}, "volume_above_measured_percent": 1.3, "magnetic_order": "ferromagnetic", "vCPU_hours": 5.7, "longest_run": "Our DFT code, HSE06 single point (28 atoms, 32 k-points, spin-polarised): 3.9 min on 32 vCPUs (AMD EPYC)"}, {"method": "HSE06+D3", "program": "our DFT code", "caution": "Some of these results are doubtful; see the notes after them.", "values": {"volume": 17.67, "a": 9.965}, "minus_measured": {"volume": -0.05, "a": -0.009}, "volume_above_measured_percent": -0.3, "magnetic_order": "ferromagnetic", "vCPU_hours": 6.0, "longest_run": "Our DFT code, HSE06+D3 single point (28 atoms, 32 k-points, spin-polarised): 5.2 min on 32 vCPUs (Intel Xeon)"}, {"method": "HSEsol", "program": "our DFT code", "values": {"volume": 17.41, "a": 9.916}, "minus_measured": {"volume": -0.31, "a": -0.058}, "volume_above_measured_percent": -1.7, "magnetic_order": "ferromagnetic", "vCPU_hours": 15, "longest_run": "Our DFT code, HSEsol relaxation (28 atoms, 32 k-points, spin-polarised, 4 steps): 13 min on 32 vCPUs (Intel Xeon)"}, {"method": "PBE0", "program": "our DFT code", "values": {"volume": 17.91, "a": 10.009}, "minus_measured": {"volume": 0.19, "a": 0.035}, "volume_above_measured_percent": 1.1, "magnetic_order": "ferromagnetic", "vCPU_hours": 7.1, "longest_run": "Our DFT code, PBE0 single point (28 atoms, 32 k-points, spin-polarised): 5.4 min on 32 vCPUs (AMD EPYC)"}, {"method": "r²SCAN0", "program": "our DFT code", "values": {"volume": 17.88, "a": 10.004}, "minus_measured": {"volume": 0.16, "a": 0.03}, "volume_above_measured_percent": 0.9, "magnetic_order": "ferromagnetic", "vCPU_hours": 5.2, "longest_run": "Our DFT code, r²SCAN0 single point (28 atoms, 32 k-points, spin-polarised): 3.5 min on 32 vCPUs (AMD EPYC)"}, {"method": "r²SCANh", "program": "our DFT code", "values": {"volume": 17.88, "a": 10.004}, "minus_measured": {"volume": 0.16, "a": 0.03}, "volume_above_measured_percent": 0.9, "magnetic_order": "ferromagnetic", "vCPU_hours": 4.6, "longest_run": "Our DFT code, r²SCANh single point (28 atoms, 32 k-points, spin-polarised): 3.1 min on 32 vCPUs (AMD EPYC)"}]}, "without_a_value": [{"methods": ["AFQMC on the volume, on r²SCAN in our DFT code"], "why": "Our set-up doesn't run it: As it's set up here, AFQMC walks closed shells at one k-point, so it takes only an insulator without moments, and this crystal isn't one."}], "notes_on_the_results": {"notes_on_several_methods": [{"methods": ["PBE+D3", "revPBE+D3", "r²SCAN+D3", "HSE06+D3"], "note": "D3's coefficients change steeply with this crystal's size, which may have given it a false cell, energy, modulus or magnetic order."}]}}